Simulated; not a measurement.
{"formula": "YAu", "space_group": "Pm-3m", "property": "cell", "units": {"volume": "Å³ per atom", "a": "Å"}, "notes": ["The measured volume is a single paper's, mostly at room temperature, and other papers' can differ from it by 1 or 2%.", "A calculated cell leaves out zero-point and thermal expansion, unless its method names them.", "The starting structure is a measured one from the Crystallography Open Database, with 2 atoms in the primitive cell.", "A method without structure_from relaxed the crystal itself. Its time sums all of its runs on this crystal, with any search of magnetic orders. A method with structure_from starts from that ground state, whose runs its time leaves out, and so does one with relaxed_again_from, which then relaxes the crystal by its own method. Runs on elements and free atoms, which many crystals share, are mostly left out too. Machines differ, so like runs' times can differ severalfold. K-points are counted before symmetry."], "measured": [{"quantity": "volume", "value": 22.54, "conditions": "at an unlisted temperature", "source": "Chao et al., Journal of Applied Physics, 1963; COD 1510318"}, {"quantity": "a", "value": 3.559, "conditions": "at an unlisted temperature", "source": "Chao et al., Journal of Applied Physics, 1963; COD 1510318"}], "calculated": {"learned potentials": [{"method": "MACE-MPA-0 (a learned potential that was trained on PBE), at its own relaxed structure and not DFT's", "program": "UPET 0.3.1; MACE 0.3.16; ASE 3.30", "calculation": "a look by learned potentials", "values": {"volume": 23.49}, "minus_measured": {"volume": 0.95}, "vCPU_hours": 0.32, "longest_run": "The learned potentials MACE-MPA-0, PET-MAD, PET-OMat and PET-OMATPES, relaxation in each (34 atoms): 34 s on 4 vCPUs (Intel Xeon)", "time_is_shared_with": ["PET-MAD", "PET-OMATPES", "PET-OMat"]}, {"method": "PET-MAD (a learned potential that was trained on r²SCAN), at its own relaxed structure and not DFT's", "program": "UPET 0.3.1; MACE 0.3.16; ASE 3.30", "calculation": "a look by learned potentials", "values": {"volume": 23.31}, "minus_measured": {"volume": 0.77}, "vCPU_hours": 0.32, "longest_run": "The learned potentials MACE-MPA-0, PET-MAD, PET-OMat and PET-OMATPES, relaxation in each (34 atoms): 34 s on 4 vCPUs (Intel Xeon)", "time_is_shared_with": ["PET-OMATPES", "PET-OMat", "MACE-MPA-0"]}, {"method": "PET-OMat (a learned potential that was trained on PBE), at its own relaxed structure and not DFT's", "program": "UPET 0.3.1; MACE 0.3.16; ASE 3.30", "calculation": "a look by learned potentials", "values": {"volume": 23.39}, "minus_measured": {"volume": 0.85}, "vCPU_hours": 0.32, "longest_run": "The learned potentials MACE-MPA-0, PET-MAD, PET-OMat and PET-OMATPES, relaxation in each (34 atoms): 34 s on 4 vCPUs (Intel Xeon)", "time_is_shared_with": ["PET-MAD", "PET-OMATPES", "MACE-MPA-0"]}, {"method": "PET-OMATPES (a learned potential that was trained on r²SCAN), at its own relaxed structure and not DFT's", "program": "UPET 0.3.1; MACE 0.3.16; ASE 3.30", "calculation": "a look by learned potentials", "values": {"volume": 23.03}, "minus_measured": {"volume": 0.49}, "vCPU_hours": 0.32, "longest_run": "The learned potentials MACE-MPA-0, PET-MAD, PET-OMat and PET-OMATPES, relaxation in each (34 atoms): 34 s on 4 vCPUs (Intel Xeon)", "time_is_shared_with": ["PET-MAD", "PET-OMat", "MACE-MPA-0"]}], "the local density approximation": [{"method": "LDA", "program": "our DFT code", "values": {"volume": 21.71, "a": 3.515}, "minus_measured": {"volume": -0.83, "a": -0.044}, "volume_above_measured_percent": -3.7, "vCPU_hours": 0.031, "longest_run": "Our DFT code, LDA relaxation (2 atoms, 5,324 k-points, 4 steps): 5 s on 4 vCPUs (AMD EPYC)"}], "GGAs": [{"method": "BLYP", "program": "our DFT code", "values": {"volume": 24.54, "a": 3.661}, "minus_measured": {"volume": 2.0, "a": 0.102}, "volume_above_measured_percent": 8.9, "vCPU_hours": 0.03, "longest_run": "Our DFT code, BLYP relaxation (2 atoms, 2,048 k-points, 6 steps): 5 s on 4 vCPUs (AMD EPYC)"}, {"method": "PBE", "program": "VASP 6.6.1", "values": {"volume": 23.44, "a": 3.606}, "minus_measured": {"volume": 0.9, "a": 0.047}, "volume_above_measured_percent": 4.0}, {"method": "PBE", "program": "our DFT code", "values": {"volume": 23.44, "a": 3.606}, "minus_measured": {"volume": 0.9, "a": 0.047}, "volume_above_measured_percent": 4.0, "vCPU_hours": 0.033, "longest_run": "Our DFT code, PBE single point (4 atoms, 864 k-points, spin-polarised, light settings): 5 s on 4 vCPUs (AMD EPYC)"}, {"method": "PBEsol", "program": "our DFT code", "values": {"volume": 22.38, "a": 3.55}, "minus_measured": {"volume": -0.16, "a": -0.009}, "volume_above_measured_percent": -0.7, "vCPU_hours": 0.032, "longest_run": "Our DFT code, PBEsol relaxation (2 atoms, 4,394 k-points, 4 steps): 5 s on 4 vCPUs (AMD EPYC)"}, {"method": "PBEsol", "program": "VASP 6.6.1", "values": {"volume": 22.36, "a": 3.55}, "minus_measured": {"volume": -0.18, "a": -0.009}, "volume_above_measured_percent": -0.8}, {"method": "revPBE", "program": "our DFT code", "values": {"volume": 23.93, "a": 3.631}, "minus_measured": {"volume": 1.39, "a": 0.072}, "volume_above_measured_percent": 6.2, "vCPU_hours": 0.031, "longest_run": "Our DFT code, revPBE relaxation (2 atoms, 4,394 k-points, 4 steps): 5 s on 4 vCPUs (AMD EPYC)"}, {"method": "RPBE", "program": "our DFT code", "values": {"volume": 24.13, "a": 3.641}, "minus_measured": {"volume": 1.59, "a": 0.082}, "volume_above_measured_percent": 7.0, "vCPU_hours": 0.03, "longest_run": "Our DFT code, RPBE relaxation (2 atoms, 4,394 k-points, 4 steps): 5 s on 4 vCPUs (AMD EPYC)"}], "GGAs with dispersion forces": [{"method": "BEEF-vdW", "program": "VASP 6.6.1", "values": {"volume": 23.86, "a": 3.627}, "minus_measured": {"volume": 1.32, "a": 0.068}, "volume_above_measured_percent": 5.9}, {"method": "optB86b-vdW", "program": "VASP 6.6.1", "values": {"volume": 22.78, "a": 3.571}, "minus_measured": {"volume": 0.24, "a": 0.012}, "volume_above_measured_percent": 1.1}, {"method": "PBE+D3", "program": "our DFT code", "values": {"volume": 22.54, "a": 3.559}, "minus_measured": {"volume": 0.0, "a": 0.0}, "volume_above_measured_percent": 0.0, "vCPU_hours": 0.034, "longest_run": "Our DFT code, PBE+D3 relaxation (2 atoms, 2,048 k-points, 5 steps): 4 s on 4 vCPUs (AMD EPYC)"}, {"method": "rev-vdW-DF2", "program": "VASP 6.6.1", "values": {"volume": 22.87, "a": 3.576}, "minus_measured": {"volume": 0.33, "a": 0.017}, "volume_above_measured_percent": 1.5}, {"method": "revPBE+D3", "program": "our DFT code", "values": {"volume": 22.24, "a": 3.543}, "minus_measured": {"volume": -0.3, "a": -0.016}, "volume_above_measured_percent": -1.3, "vCPU_hours": 0.036, "longest_run": "Our DFT code, revPBE+D3 relaxation (2 atoms, 4,394 k-points, 4 steps): 5 s on 4 vCPUs (AMD EPYC)"}, {"method": "rVV10", "program": "VASP 6.6.1", "values": {"volume": 23.84, "a": 3.626}, "minus_measured": {"volume": 1.3, "a": 0.067}, "volume_above_measured_percent": 5.8}, {"method": "vdW-DF-cx", "program": "VASP 6.6.1", "values": {"volume": 22.46, "a": 3.555}, "minus_measured": {"volume": -0.08, "a": -0.004}, "volume_above_measured_percent": -0.4}, {"method": "vdW-DF2", "program": "VASP 6.6.1", "values": {"volume": 25.16, "a": 3.692}, "minus_measured": {"volume": 2.62, "a": 0.133}, "volume_above_measured_percent": 11.6}, {"method": "vdW-DF3-opt2", "program": "VASP 6.6.1", "values": {"volume": 22.77, "a": 3.571}, "minus_measured": {"volume": 0.23, "a": 0.012}, "volume_above_measured_percent": 1.0}], "meta-GGAs": [{"method": "LAK", "program": "VASP 6.6.1", "values": {"volume": 24.19, "a": 3.644}, "minus_measured": {"volume": 1.65, "a": 0.085}, "volume_above_measured_percent": 7.3}, {"method": "MS2", "program": "VASP 6.6.1", "values": {"volume": 22.75, "a": 3.57}, "minus_measured": {"volume": 0.21, "a": 0.011}, "volume_above_measured_percent": 0.9}, {"method": "r²SCAN", "program": "our DFT code", "values": {"volume": 23.04, "a": 3.585}, "minus_measured": {"volume": 0.5, "a": 0.026}, "volume_above_measured_percent": 2.2, "vCPU_hours": 0.058, "longest_run": "Our DFT code, r²SCAN single point (4 atoms, 864 k-points, spin-polarised, light settings): 9 s on 4 vCPUs (AMD EPYC)"}, {"method": "r²SCAN", "program": "VASP 6.6.1", "values": {"volume": 23.04, "a": 3.585}, "minus_measured": {"volume": 0.5, "a": 0.026}, "volume_above_measured_percent": 2.2}, {"method": "r²SCAN", "program": "ABINIT 10.8.3", "values": {"volume": 23.03, "a": 3.585}, "minus_measured": {"volume": 0.49, "a": 0.026}, "volume_above_measured_percent": 2.2}, {"method": "r²SCAN+D3", "program": "our DFT code", "values": {"volume": 22.65, "a": 3.565}, "minus_measured": {"volume": 0.11, "a": 0.006}, "volume_above_measured_percent": 0.5, "vCPU_hours": 0.059, "longest_run": "Our DFT code, r²SCAN+D3 single point (4 atoms, 864 k-points, spin-polarised, light settings): 9 s on 4 vCPUs (AMD EPYC)"}, {"method": "r²SCAN+D4", "program": "our DFT code", "values": {"volume": 22.82, "a": 3.574}, "minus_measured": {"volume": 0.28, "a": 0.015}, "volume_above_measured_percent": 1.2, "vCPU_hours": 0.058, "longest_run": "Our DFT code, r²SCAN+D4 single point (4 atoms, 864 k-points, spin-polarised, light settings): 10 s on 4 vCPUs (AMD EPYC)"}, {"method": "r²SCAN+rVV10", "program": "our DFT code", "values": {"volume": 22.72, "a": 3.568}, "minus_measured": {"volume": 0.18, "a": 0.009}, "volume_above_measured_percent": 0.8, "vCPU_hours": 0.074, "longest_run": "Our DFT code, r²SCAN+rVV10 single point (4 atoms, 864 k-points, spin-polarised, light settings): 10 s on 4 vCPUs (AMD EPYC)"}, {"method": "SCAN", "program": "VASP 6.6.1", "values": {"volume": 22.55, "a": 3.56}, "minus_measured": {"volume": 0.01, "a": 0.001}, "volume_above_measured_percent": 0.0}], "hybrid functionals": [{"method": "B3LYP", "program": "our DFT code", "values": {"volume": 24.05, "a": 3.637}, "minus_measured": {"volume": 1.51, "a": 0.078}, "volume_above_measured_percent": 6.7, "vCPU_hours": 1.8, "longest_run": "Our DFT code, B3LYP relaxation (2 atoms, 11×11×11 k-mesh, 5 steps): 6.5 min on 16 vCPUs (Intel Xeon)"}, {"method": "HSE06", "program": "our DFT code", "values": {"volume": 23.2, "a": 3.594}, "minus_measured": {"volume": 0.66, "a": 0.035}, "volume_above_measured_percent": 2.9, "vCPU_hours": 0.44, "longest_run": "Our DFT code, HSE06 relaxation (2 atoms, 11×11×11 k-mesh, 4 steps): 84 s on 16 vCPUs (AMD EPYC)"}, {"method": "HSE06", "program": "VASP 6.6.1", "values": {"volume": 23.18, "a": 3.592}, "minus_measured": {"volume": 0.64, "a": 0.033}, "volume_above_measured_percent": 2.8}, {"method": "HSE06+D3", "program": "our DFT code", "values": {"volume": 21.95, "a": 3.528}, "minus_measured": {"volume": -0.59, "a": -0.031}, "volume_above_measured_percent": -2.6, "vCPU_hours": 0.48, "longest_run": "Our DFT code, HSE06+D3 relaxation (2 atoms, 11×11×11 k-mesh, 5 steps): 90 s on 16 vCPUs (AMD EPYC)"}, {"method": "HSEsol", "program": "our DFT code", "values": {"volume": 22.51, "a": 3.557}, "minus_measured": {"volume": -0.03, "a": -0.002}, "volume_above_measured_percent": -0.2, "vCPU_hours": 0.79, "longest_run": "Our DFT code, HSEsol relaxation (2 atoms, 11×11×11 k-mesh, 5 steps): 2.8 min on 16 vCPUs (AMD EPYC)"}, {"method": "PBE0", "program": "our DFT code", "values": {"volume": 23.19, "a": 3.593}, "minus_measured": {"volume": 0.65, "a": 0.034}, "volume_above_measured_percent": 2.9, "vCPU_hours": 0.42, "longest_run": "Our DFT code, PBE0 relaxation (2 atoms, 11×11×11 k-mesh, 4 steps): 81 s on 16 vCPUs (AMD EPYC)"}, {"method": "r²SCAN0", "program": "our DFT code", "values": {"volume": 22.95, "a": 3.581}, "minus_measured": {"volume": 0.41, "a": 0.022}, "volume_above_measured_percent": 1.8, "vCPU_hours": 0.59, "longest_run": "Our DFT code, r²SCAN0 relaxation (2 atoms, 11×11×11 k-mesh, 4 steps): 2.0 min on 16 vCPUs (Intel Xeon)"}, {"method": "r²SCANh", "program": "our DFT code", "values": {"volume": 23.0, "a": 3.583}, "minus_measured": {"volume": 0.46, "a": 0.024}, "volume_above_measured_percent": 2.0, "vCPU_hours": 0.38, "longest_run": "Our DFT code, r²SCANh relaxation (2 atoms, 11×11×11 k-mesh, 4 steps): 72 s on 16 vCPUs (AMD EPYC)"}]}, "without_a_value": [{"methods": ["AM05 in VASP"], "why": "Our set-up doesn't run it."}, {"methods": ["optB88-vdW in VASP"], "why": "Our set-up doesn't run it."}, {"methods": ["revTPSS in VASP"], "why": "It gave no result. The electrons did not reach self-consistency."}, {"methods": ["r²SCAN-L in VASP"], "why": "Our set-up doesn't run it."}, {"methods": ["OFR2 in VASP"], "why": "Our set-up doesn't run it."}]}